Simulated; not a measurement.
{"formula": "SrO", "space_group": "Fm-3m", "property": "permittivity and refractive index", "units": {}, "notes": ["A static permittivity can change greatly with temperature where a phonon is soft.", "An index that is measured with visible or near-infrared light lies above its long-wavelength limit, and the more so the nearer the light is to the gap.", "The starting structure is a measured one from the Crystallography Open Database, with 2 atoms in the primitive cell.", "A method without structure_from relaxed the crystal itself. Its time sums all of its runs on this crystal, with any search of magnetic orders. A method with structure_from starts from that ground state, whose runs its time leaves out, and so does one with relaxed_again_from, which then relaxes the crystal by its own method. Runs on elements and free atoms, which many crystals share, are mostly left out too. Machines differ, so like runs' times can differ severalfold. K-points are counted before symmetry."], "measured": [{"quantity": "static permittivity", "value": 13.3, "conditions": "at 273 K, by dielectric measurement at 2 MHz", "source": "quoted by Young and Frederikse, Journal of Physical and Chemical Reference Data, 1973"}, {"quantity": "electronic permittivity", "value": 3.46, "source": "quoted on the web site homepages.ucl.ac.uk"}, {"quantity": "refractive index", "value": 1.869, "conditions": "for light of 600 nm", "source": "quoted by Solovev et al., arXiv:2609.17290, 2026"}], "calculated": {"the local density approximation": [{"method": "LDA", "program": "our DFT code", "structure_from": "LDA", "calculation": "the dielectric response", "qualified_as": {"refractive index": "of the electrons alone, at long wavelengths; not at the measured wavelength"}, "values": {"static permittivity": 18.6, "electronic permittivity": 3.88, "refractive index": 1.97}, "minus_measured": {"static permittivity": 5.3, "electronic permittivity": 0.42}, "vCPU_hours": 0.0089, "longest_run": "Our DFT code, LDA DFPT Γ-point phonons, permittivity and Born charges with their ground state (2 atoms, 7×7×7 k-mesh, 8×8×8 k-mesh for the field's response in a reduced basis): 8 s on 4 vCPUs (Intel Xeon)"}], "GGAs": [{"method": "BLYP", "program": "our DFT code", "structure_from": "BLYP", "calculation": "the dielectric response", "qualified_as": {"refractive index": "of the electrons alone, at long wavelengths; not at the measured wavelength"}, "values": {"static permittivity": 21.1, "electronic permittivity": 3.66, "refractive index": 1.91}, "minus_measured": {"static permittivity": 7.8, "electronic permittivity": 0.2}, "vCPU_hours": 0.0078, "longest_run": "Our DFT code, BLYP DFPT Γ-point phonons, permittivity and Born charges with their ground state (2 atoms, 6×6×6 k-mesh, 6×6×6 k-mesh for the field's response in a reduced basis): 7 s on 4 vCPUs (Intel Xeon)"}, {"method": "PBE", "program": "our DFT code", "structure_from": "PBE", "calculation": "the dielectric response", "qualified_as": {"refractive index": "of the electrons alone, at long wavelengths; not at the measured wavelength"}, "values": {"static permittivity": 20.9, "electronic permittivity": 3.79, "refractive index": 1.95}, "minus_measured": {"static permittivity": 7.6, "electronic permittivity": 0.33}, "vCPU_hours": 0.0044, "longest_run": "Our DFT code, PBE DFPT Γ-point phonons, permittivity and Born charges with their ground state (2 atoms, 6×6×6 k-mesh, 6×6×6 k-mesh for the field's response in a reduced basis): 4 s on 4 vCPUs (Intel Xeon)"}, {"method": "PBEsol", "program": "our DFT code", "structure_from": "PBEsol", "calculation": "the dielectric response", "qualified_as": {"refractive index": "of the electrons alone, at long wavelengths; not at the measured wavelength"}, "values": {"static permittivity": 19.7, "electronic permittivity": 3.87, "refractive index": 1.97}, "minus_measured": {"static permittivity": 6.4, "electronic permittivity": 0.41}, "vCPU_hours": 0.0078, "longest_run": "Our DFT code, PBEsol DFPT Γ-point phonons, permittivity and Born charges with their ground state (2 atoms, 7×7×7 k-mesh, 8×8×8 k-mesh for the field's response in a reduced basis): 7 s on 4 vCPUs (Intel Xeon)"}, {"method": "PBEsol", "program": "our DFT code", "structure_from": "r²SCAN", "calculation": "the electrons' response", "qualified_as": {"electronic permittivity": "on the structure from r²SCAN", "refractive index": "on the structure from r²SCAN, of the electrons alone, at long wavelengths; not at the measured wavelength"}, "values": {"electronic permittivity": 3.86, "refractive index": 1.96}, "minus_measured": {"electronic permittivity": 0.4}, "vCPU_hours": 0.0067, "longest_run": "Our DFT code, PBEsol DFPT permittivity and Born charges with their ground state (2 atoms, 7×7×7 k-mesh, 8×8×8 k-mesh for the field's response in a reduced basis): 5 s on 4 vCPUs (Intel Xeon)"}, {"method": "revPBE", "program": "our DFT code", "structure_from": "revPBE", "calculation": "the dielectric response", "qualified_as": {"refractive index": "of the electrons alone, at long wavelengths; not at the measured wavelength"}, "values": {"static permittivity": 22.8, "electronic permittivity": 3.75, "refractive index": 1.94}, "minus_measured": {"static permittivity": 9.5, "electronic permittivity": 0.29}, "vCPU_hours": 0.0044, "longest_run": "Our DFT code, revPBE DFPT Γ-point phonons, permittivity and Born charges with their ground state (2 atoms, 6×6×6 k-mesh, 6×6×6 k-mesh for the field's response in a reduced basis): 4 s on 4 vCPUs (Intel Xeon)"}, {"method": "RPBE", "program": "our DFT code", "structure_from": "RPBE", "calculation": "the dielectric response", "qualified_as": {"refractive index": "of the electrons alone, at long wavelengths; not at the measured wavelength"}, "values": {"static permittivity": 23.6, "electronic permittivity": 3.74, "refractive index": 1.93}, "minus_measured": {"static permittivity": 10.3, "electronic permittivity": 0.28}, "vCPU_hours": 0.0089, "longest_run": "Our DFT code, RPBE DFPT Γ-point phonons, permittivity and Born charges with their ground state (2 atoms, 6×6×6 k-mesh, 6×6×6 k-mesh for the field's response in a reduced basis): 8 s on 4 vCPUs (Intel Xeon)"}], "GGAs with dispersion forces": [{"method": "PBE+D3", "program": "our DFT code", "structure_from": "PBE+D3", "calculation": "the dielectric response", "qualified_as": {"refractive index": "of the electrons alone, at long wavelengths; not at the measured wavelength"}, "values": {"static permittivity": 19.0, "electronic permittivity": 3.8, "refractive index": 1.95}, "minus_measured": {"static permittivity": 5.7, "electronic permittivity": 0.34}, "vCPU_hours": 0.0056, "longest_run": "Our DFT code, PBE+D3 DFPT Γ-point phonons, permittivity and Born charges with their ground state (2 atoms, 7×7×7 k-mesh, 8×8×8 k-mesh for the field's response in a reduced basis): 5 s on 4 vCPUs (Intel Xeon)"}, {"method": "revPBE+D3", "program": "our DFT code", "structure_from": "revPBE+D3", "calculation": "the dielectric response", "qualified_as": {"refractive index": "of the electrons alone, at long wavelengths; not at the measured wavelength"}, "values": {"static permittivity": 18.9, "electronic permittivity": 3.76, "refractive index": 1.94}, "minus_measured": {"static permittivity": 5.6, "electronic permittivity": 0.3}, "vCPU_hours": 0.0089, "longest_run": "Our DFT code, revPBE+D3 DFPT Γ-point phonons, permittivity and Born charges with their ground state (2 atoms, 7×7×7 k-mesh, 8×8×8 k-mesh for the field's response in a reduced basis): 8 s on 4 vCPUs (Intel Xeon)"}], "meta-GGAs": [{"method": "r²SCAN", "program": "our DFT code", "structure_from": "r²SCAN", "calculation": "the dielectric response", "qualified_as": {"refractive index": "of the electrons alone, at long wavelengths; not at the measured wavelength"}, "values": {"static permittivity": 17.0, "electronic permittivity": 3.52, "refractive index": 1.88}, "minus_measured": {"static permittivity": 3.7, "electronic permittivity": 0.06}, "vCPU_hours": 0.013, "longest_run": "Our DFT code, r²SCAN DFPT Γ-point phonons, permittivity and Born charges with their ground state (2 atoms, 7×7×7 k-mesh, 8×8×8 k-mesh for the field's response in a reduced basis): 12 s on 4 vCPUs (Intel Xeon)"}, {"method": "r²SCAN", "program": "VASP 6.6.1", "structure_from": "r²SCAN", "calculation": "the dielectric response", "qualified_as": {"refractive index": "of the electrons alone, at long wavelengths; not at the measured wavelength"}, "notes": ["VASP calculated the response to a field from finite fields, and the vibrations at Γ from displacements in r²SCAN, for the crystal as our DFT code relaxed it."], "values": {"static permittivity": 17.1, "electronic permittivity": 3.52, "refractive index": 1.88}, "minus_measured": {"static permittivity": 3.8, "electronic permittivity": 0.06}}, {"method": "r²SCAN", "program": "our DFT code", "structure_from": "r²SCAN+rVV10", "calculation": "the dielectric response", "qualified_as": {"refractive index": "of the electrons alone, at long wavelengths; not at the measured wavelength"}, "values": {"electronic permittivity": 3.52, "refractive index": 1.88}, "minus_measured": {"electronic permittivity": 0.06}, "vCPU_hours": 0.031, "longest_run": "Our DFT code, r²SCAN DFPT permittivity and Born charges with their ground state (2 atoms, 7×7×7 k-mesh, 8×8×8 k-mesh for the field's response in a reduced basis): 15 s on 4 vCPUs (Intel Xeon)", "time_is_shared_with": ["r²SCAN+rVV10"]}, {"method": "r²SCAN", "program": "our DFT code", "structure_from": "r²SCAN+D4", "calculation": "the dielectric response", "qualified_as": {"refractive index": "of the electrons alone, at long wavelengths; not at the measured wavelength"}, "values": {"electronic permittivity": 3.52, "refractive index": 1.88}, "minus_measured": {"electronic permittivity": 0.06}, "vCPU_hours": 0.022, "longest_run": "Our DFT code, r²SCAN DFPT permittivity and Born charges with their ground state (2 atoms, 7×7×7 k-mesh, 8×8×8 k-mesh for the field's response in a reduced basis): 14 s on 4 vCPUs (Intel Xeon)", "time_is_shared_with": ["r²SCAN+D4"]}, {"method": "r²SCAN with independent particles and r²SCAN's gap", "program": "our DFT code", "structure_from": "r²SCAN", "calculation": "an absorption spectrum", "values": {"electronic permittivity": 3.58}, "minus_measured": {"electronic permittivity": 0.12}, "vCPU_hours": 0.0056, "longest_run": "Our DFT code, r²SCAN single point with independent-particle optics (2 atoms, 8×8×8 k-mesh, 13 empty bands): 3 s on 4 vCPUs (Intel Xeon)", "time_is_shared_with": ["r²SCAN with independent particles and r²SCAN's gap, at 589 nm", "r²SCAN with independent particles and r²SCAN's gap, at long wavelengths"]}, {"method": "r²SCAN with independent particles and r²SCAN's gap, at 589 nm", "program": "our DFT code", "structure_from": "r²SCAN", "calculation": "an absorption spectrum", "values": {"refractive index": 1.94}, "minus_measured": {"refractive index": 0.07}, "vCPU_hours": 0.0056, "longest_run": "Our DFT code, r²SCAN single point with independent-particle optics (2 atoms, 8×8×8 k-mesh, 13 empty bands): 3 s on 4 vCPUs (Intel Xeon)", "time_is_shared_with": ["r²SCAN with independent particles and r²SCAN's gap", "r²SCAN with independent particles and r²SCAN's gap, at long wavelengths"]}, {"method": "r²SCAN with independent particles and r²SCAN's gap, at long wavelengths", "program": "our DFT code", "structure_from": "r²SCAN", "calculation": "an absorption spectrum", "qualified_as": {"refractive index": "not at the measured wavelength"}, "values": {"refractive index": 1.89}, "vCPU_hours": 0.0056, "longest_run": "Our DFT code, r²SCAN single point with independent-particle optics (2 atoms, 8×8×8 k-mesh, 13 empty bands): 3 s on 4 vCPUs (Intel Xeon)", "time_is_shared_with": ["r²SCAN with independent particles and r²SCAN's gap", "r²SCAN with independent particles and r²SCAN's gap, at 589 nm"]}, {"method": "r²SCAN+D3", "program": "our DFT code", "structure_from": "r²SCAN+D3", "calculation": "the dielectric response", "qualified_as": {"refractive index": "of the electrons alone, at long wavelengths; not at the measured wavelength"}, "values": {"static permittivity": 16.4, "electronic permittivity": 3.52, "refractive index": 1.88}, "minus_measured": {"static permittivity": 3.1, "electronic permittivity": 0.06}, "vCPU_hours": 0.028, "longest_run": "Our DFT code, r²SCAN+D3 DFPT Γ-point phonons, permittivity and Born charges with their ground state (2 atoms, 7×7×7 k-mesh, 8×8×8 k-mesh for the field's response in a reduced basis): 25 s on 4 vCPUs (Intel Xeon)"}, {"method": "r²SCAN+D4", "program": "our DFT code", "structure_from": "r²SCAN+D4", "calculation": "the dielectric response", "values": {"static permittivity": 16.7}, "minus_measured": {"static permittivity": 3.4}, "vCPU_hours": 0.022, "longest_run": "Our DFT code, r²SCAN DFPT permittivity and Born charges with their ground state (2 atoms, 7×7×7 k-mesh, 8×8×8 k-mesh for the field's response in a reduced basis): 14 s on 4 vCPUs (Intel Xeon)", "time_is_shared_with": ["r²SCAN"]}, {"method": "r²SCAN+rVV10", "program": "our DFT code", "structure_from": "r²SCAN+rVV10", "calculation": "the dielectric response", "values": {"static permittivity": 16.2}, "minus_measured": {"static permittivity": 2.9}, "vCPU_hours": 0.031, "longest_run": "Our DFT code, r²SCAN DFPT permittivity and Born charges with their ground state (2 atoms, 7×7×7 k-mesh, 8×8×8 k-mesh for the field's response in a reduced basis): 15 s on 4 vCPUs (Intel Xeon)", "time_is_shared_with": ["r²SCAN"]}], "hybrid functionals": [{"method": "B3LYP", "program": "our DFT code", "structure_from": "B3LYP", "calculation": "the dielectric response", "qualified_as": {"refractive index": "of the electrons alone, at long wavelengths; not at the measured wavelength"}, "values": {"static permittivity": 17.9, "electronic permittivity": 3.32, "refractive index": 1.82}, "minus_measured": {"static permittivity": 4.6, "electronic permittivity": -0.14}, "vCPU_hours": 0.22, "longest_run": "Our DFT code, B3LYP DFPT Γ-point phonons with their ground state (2 atoms, 6×6×6 k-mesh): 36 s on 16 vCPUs (Intel Xeon)"}, {"method": "HSE06", "program": "our DFT code", "structure_from": "HSE06", "calculation": "the dielectric response", "qualified_as": {"refractive index": "of the electrons alone, at long wavelengths; not at the measured wavelength"}, "values": {"static permittivity": 17.7, "electronic permittivity": 3.36, "refractive index": 1.83}, "minus_measured": {"static permittivity": 4.4, "electronic permittivity": -0.1}, "vCPU_hours": 0.24, "longest_run": "Our DFT code, HSE06 DFPT Γ-point phonons with their ground state (2 atoms, 7×7×7 k-mesh): 35 s on 16 vCPUs (Intel Xeon)"}, {"method": "HSE06", "program": "our DFT code", "structure_from": "r²SCAN", "calculation": "the electrons' response", "qualified_as": {"electronic permittivity": "on the structure from r²SCAN", "refractive index": "on the structure from r²SCAN, of the electrons alone, at long wavelengths; not at the measured wavelength"}, "values": {"electronic permittivity": 3.36, "refractive index": 1.83}, "minus_measured": {"electronic permittivity": -0.1}, "vCPU_hours": 0.089, "longest_run": "Our DFT code, HSE06 DFPT permittivity and Born charges with their ground state (2 atoms, 4×4×4 k-mesh, 6×6×6 k-mesh for the field's response in a reduced basis, 4×4×4 k-mesh for the exact exchange in that response): 16 s on 16 vCPUs (Intel Xeon)"}, {"method": "HSE06+D3", "program": "our DFT code", "structure_from": "HSE06+D3", "calculation": "the dielectric response", "qualified_as": {"refractive index": "of the electrons alone, at long wavelengths; not at the measured wavelength"}, "values": {"static permittivity": 15.6, "electronic permittivity": 3.39, "refractive index": 1.84}, "minus_measured": {"static permittivity": 2.3, "electronic permittivity": -0.07}, "vCPU_hours": 0.22, "longest_run": "Our DFT code, HSE06+D3 DFPT Γ-point phonons with their ground state (2 atoms, 7×7×7 k-mesh): 31 s on 16 vCPUs (Intel Xeon)"}, {"method": "HSEsol", "program": "our DFT code", "structure_from": "HSEsol", "calculation": "the dielectric response", "qualified_as": {"refractive index": "of the electrons alone, at long wavelengths; not at the measured wavelength"}, "values": {"static permittivity": 16.7, "electronic permittivity": 3.41, "refractive index": 1.85}, "minus_measured": {"static permittivity": 3.4, "electronic permittivity": -0.05}, "vCPU_hours": 0.28, "longest_run": "Our DFT code, HSEsol DFPT Γ-point phonons with their ground state (2 atoms, 7×7×7 k-mesh): 48 s on 16 vCPUs (Intel Xeon)"}, {"method": "PBE0", "program": "our DFT code", "structure_from": "PBE0", "calculation": "the dielectric response", "qualified_as": {"refractive index": "of the electrons alone, at long wavelengths; not at the measured wavelength"}, "values": {"static permittivity": 17.4, "electronic permittivity": 3.35, "refractive index": 1.83}, "minus_measured": {"static permittivity": 4.1, "electronic permittivity": -0.11}, "vCPU_hours": 0.15, "longest_run": "Our DFT code, PBE0 DFPT Γ-point phonons with their ground state (2 atoms, 7×7×7 k-mesh): 18 s on 16 vCPUs (Intel Xeon)"}, {"method": "r²SCAN with independent particles and HSE06's gap", "program": "our DFT code", "structure_from": "r²SCAN", "calculation": "an absorption spectrum", "values": {"electronic permittivity": 3.33}, "minus_measured": {"electronic permittivity": -0.13}, "vCPU_hours": 0.023, "longest_run": "Our DFT code, HSE06 single point with band energies (2 atoms, 5×5×5 k-mesh, bands at 3 k-points): 4 s on 16 vCPUs (AMD EPYC)", "time_is_shared_with": ["r²SCAN with independent particles and HSE06's gap, at 589 nm", "r²SCAN with independent particles and HSE06's gap, at long wavelengths"]}, {"method": "r²SCAN with independent particles and HSE06's gap, at 589 nm", "program": "our DFT code", "structure_from": "r²SCAN", "calculation": "an absorption spectrum", "values": {"refractive index": 1.86}, "minus_measured": {"refractive index": -0.01}, "vCPU_hours": 0.023, "longest_run": "Our DFT code, HSE06 single point with band energies (2 atoms, 5×5×5 k-mesh, bands at 3 k-points): 4 s on 16 vCPUs (AMD EPYC)", "time_is_shared_with": ["r²SCAN with independent particles and HSE06's gap", "r²SCAN with independent particles and HSE06's gap, at long wavelengths"]}, {"method": "r²SCAN with independent particles and HSE06's gap, at long wavelengths", "program": "our DFT code", "structure_from": "r²SCAN", "calculation": "an absorption spectrum", "qualified_as": {"refractive index": "not at the measured wavelength"}, "values": {"refractive index": 1.82}, "vCPU_hours": 0.023, "longest_run": "Our DFT code, HSE06 single point with band energies (2 atoms, 5×5×5 k-mesh, bands at 3 k-points): 4 s on 16 vCPUs (AMD EPYC)", "time_is_shared_with": ["r²SCAN with independent particles and HSE06's gap", "r²SCAN with independent particles and HSE06's gap, at 589 nm"]}, {"method": "r²SCAN0", "program": "our DFT code", "structure_from": "r²SCAN0", "calculation": "the dielectric response", "qualified_as": {"refractive index": "of the electrons alone, at long wavelengths; not at the measured wavelength"}, "values": {"static permittivity": 15.3, "electronic permittivity": 3.23, "refractive index": 1.8}, "minus_measured": {"static permittivity": 2.0, "electronic permittivity": -0.23}, "vCPU_hours": 0.23, "longest_run": "Our DFT code, r²SCAN0 DFPT permittivity and Born charges with their ground state (2 atoms, 7×7×7 k-mesh): 29 s on 16 vCPUs (Intel Xeon)"}, {"method": "r²SCANh", "program": "our DFT code", "structure_from": "r²SCANh", "calculation": "the dielectric response", "qualified_as": {"refractive index": "of the electrons alone, at long wavelengths; not at the measured wavelength"}, "values": {"static permittivity": 16.3, "electronic permittivity": 3.39, "refractive index": 1.84}, "minus_measured": {"static permittivity": 3.0, "electronic permittivity": -0.07}, "vCPU_hours": 0.16, "longest_run": "Our DFT code, r²SCANh DFPT Γ-point phonons with their ground state (2 atoms, 7×7×7 k-mesh): 19 s on 16 vCPUs (Intel Xeon)"}], "GW and the Bethe–Salpeter equation": [{"method": "r²SCAN with independent particles and G₀W₀'s gap", "program": "our DFT code", "structure_from": "r²SCAN", "calculation": "an absorption spectrum", "values": {"electronic permittivity": 3.16}, "minus_measured": {"electronic permittivity": -0.3}, "vCPU_hours": 0.11, "longest_run": "Our DFT code, G₀W₀@r²SCAN quasiparticle energies with their ground state (2 atoms, 16 k-points, 1,154 bands, 600 eV screening cutoff): 59 s on 4 vCPUs (Intel Xeon)", "time_is_shared_with": ["r²SCAN with independent particles and G₀W₀'s gap, at 589 nm", "r²SCAN with independent particles and G₀W₀'s gap, at long wavelengths"]}, {"method": "r²SCAN with independent particles and G₀W₀'s gap, at 589 nm", "program": "our DFT code", "structure_from": "r²SCAN", "calculation": "an absorption spectrum", "notes": ["A shift to G₀W₀'s gap, with no excitons to draw the absorption back down, tends to make the index and its dispersion too low, most where the gap is wide."], "values": {"refractive index": 1.8}, "minus_measured": {"refractive index": -0.07}, "vCPU_hours": 0.11, "longest_run": "Our DFT code, G₀W₀@r²SCAN quasiparticle energies with their ground state (2 atoms, 16 k-points, 1,154 bands, 600 eV screening cutoff): 59 s on 4 vCPUs (Intel Xeon)", "time_is_shared_with": ["r²SCAN with independent particles and G₀W₀'s gap", "r²SCAN with independent particles and G₀W₀'s gap, at long wavelengths"]}, {"method": "r²SCAN with independent particles and G₀W₀'s gap, at long wavelengths", "program": "our DFT code", "structure_from": "r²SCAN", "calculation": "an absorption spectrum", "qualified_as": {"refractive index": "not at the measured wavelength"}, "notes": ["A shift to G₀W₀'s gap, with no excitons to draw the absorption back down, tends to make the index and its dispersion too low, most where the gap is wide."], "values": {"refractive index": 1.78}, "vCPU_hours": 0.11, "longest_run": "Our DFT code, G₀W₀@r²SCAN quasiparticle energies with their ground state (2 atoms, 16 k-points, 1,154 bands, 600 eV screening cutoff): 59 s on 4 vCPUs (Intel Xeon)", "time_is_shared_with": ["r²SCAN with independent particles and G₀W₀'s gap", "r²SCAN with independent particles and G₀W₀'s gap, at 589 nm"]}]}}